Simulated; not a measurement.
{"formula": "Ba2CoWO6", "space_group": "Fm-3m", "property": "magnetic order and moments", "units": {"spin moment of Co": "μB"}, "notes": ["A real order can be non-collinear, or repeat over a longer distance than any of the few arrangements that are calculated.", "An ordered moment that is measured by neutrons includes the orbital part, and in an antiferromagnet is lowered by zero-point fluctuations of the spins, while a calculated one is the spin within a sphere.", "An atom's calculated moment is the spin within a sphere whose radius is about 0.4 of its shortest bond. That isn't what is measured: in an ionic crystal it leaves out part of the ion's spin, a tenth in one test. So no difference from a measured moment is worked out.", "A calculated order is given here only by its sort, so an antiferromagnetic one may have another pattern than the measured one.", "The measured volume is a single paper's, mostly at room temperature, and other papers' can differ from it by 1 or 2%.", "A ground state's magnetic order is among collinear orders.", "A ground state's spin moment of Co is of the spin within an atomic sphere.", "A hybrid's magnetic order is among a few collinear orders from r²SCAN's search.", "The starting structure is a measured one from the Crystallography Open Database, with 10 atoms in the primitive cell.", "The ground states with a U are in r²SCAN+U (U = 2.3 eV on Co and 3 eV on W) and PBE+U (U = 3.32 eV on Co and 6.2 eV on W).", "Each ground state has the lowest of a few collinear magnetic orders, which needn't be the real crystal's.", "A method without structure_from relaxed the crystal itself. Its time sums all of its runs on this crystal, with any search of magnetic orders. A method with structure_from starts from that ground state, whose runs its time leaves out, and so does one with relaxed_again_from, which then relaxes the crystal by its own method. Runs on elements and free atoms, which many crystals share, are mostly left out too. Machines differ, so like runs' times can differ severalfold. K-points are counted before symmetry."], "notes_on_several_methods": [{"methods": ["LDA", "PBE", "PBEsol", "PBE+D3"], "note": "The ground state's runs didn't search the filling of the open d or f shell, so a state of lower energy, perhaps with a gap, may have been missed."}], "measured": [{"quantity": "magnetic order", "value": "antiferromagnetic", "conditions": "in a pattern of the second kind (type II), at 4.2 K, by neutron diffraction, on a polycrystal", "source": "Cox et al., Journal of Applied Physics, 1967"}, {"quantity": "ordered moment of Co", "value": 2, "conditions": "at 2 K, by neutron diffraction, on a powder", "source": "quoted by Hanna et al., arXiv:2408.08680, 2024"}], "calculated": {"the local density approximation": [{"method": "LDA", "program": "dft", "values": {"magnetic order": "antiferromagnetic", "spin moment of Co": 2.46}, "volume_above_measured_percent": -6.5, "vCPU_hours": 1.0, "longest_run": "LDA single point (20 atoms, 512 k-points, spin-polarised): 49 s on 16 vCPUs (Intel Xeon)"}], "GGAs": [{"method": "BLYP", "program": "dft", "qualified_as": {"magnetic order": "its energy against the other sort of order wasn't established"}, "values": {"magnetic order": "antiferromagnetic", "spin moment of Co": 2.51}, "volume_above_measured_percent": 6.1, "vCPU_hours": 5.6, "longest_run": "BLYP single point (20 atoms, 392 k-points, spin-polarised): 3.8 min on 16 vCPUs (AMD EPYC)"}, {"method": "PBE", "program": "dft", "values": {"magnetic order": "antiferromagnetic", "spin moment of Co": 2.51}, "volume_above_measured_percent": 1.7, "vCPU_hours": 2.9, "longest_run": "PBE relaxation (20 atoms, 196 k-points, spin-polarised, 8 steps): 5.2 min on 16 vCPUs (AMD EPYC)"}, {"method": "PBEsol", "program": "dft", "values": {"magnetic order": "antiferromagnetic", "spin moment of Co": 2.5}, "volume_above_measured_percent": -3.4, "vCPU_hours": 0.95, "longest_run": "PBEsol single point (40 atoms, 256 k-points, spin-polarised): 66 s on 16 vCPUs (AMD EPYC)"}, {"method": "revPBE", "program": "dft", "qualified_as": {"magnetic order": "its energy against the other sort of order wasn't established"}, "values": {"magnetic order": "antiferromagnetic", "spin moment of Co": 2.53}, "volume_above_measured_percent": 4.3, "vCPU_hours": 2.2, "longest_run": "revPBE relaxation (20 atoms, 64 k-points, spin-polarised, 7 steps): 90 s on 16 vCPUs (AMD EPYC)"}, {"method": "RPBE", "program": "dft", "qualified_as": {"magnetic order": "its energy against the other sort of order wasn't established"}, "values": {"magnetic order": "antiferromagnetic", "spin moment of Co": 2.54}, "volume_above_measured_percent": 5.3, "vCPU_hours": 6.4, "longest_run": "RPBE relaxation (20 atoms, 392 k-points, spin-polarised, 6 steps): 6.8 min on 16 vCPUs (AMD EPYC)"}], "GGAs with dispersion forces": [{"method": "PBE+D3", "program": "dft", "values": {"magnetic order": "antiferromagnetic", "spin moment of Co": 2.5}, "volume_above_measured_percent": -0.5, "vCPU_hours": 3.8, "longest_run": "PBE+D3 relaxation (20 atoms, 196 k-points, spin-polarised, 6 steps): 7.0 min on 16 vCPUs (Intel Xeon)"}, {"method": "revPBE+D3", "program": "dft", "values": {"magnetic order": "antiferromagnetic", "spin moment of Co": 2.51}, "volume_above_measured_percent": 0.1, "vCPU_hours": 2.7, "longest_run": "revPBE+D3 relaxation (20 atoms, 64 k-points, spin-polarised, 7 steps): 5.2 min on 16 vCPUs (Intel Xeon)"}], "meta-GGAs": [{"method": "r²SCAN", "program": "dft", "values": {"magnetic order": "ferromagnetic", "spin moment of Co": 2.61}, "volume_above_measured_percent": -0.2, "vCPU_hours": 2.6, "longest_run": "r²SCAN relaxation (20 atoms, 72 k-points, spin-polarised, 6 steps): 3.6 min on 16 vCPUs (AMD EPYC)"}, {"method": "r²SCAN+D3", "program": "dft", "values": {"magnetic order": "ferromagnetic", "spin moment of Co": 2.61}, "volume_above_measured_percent": -1.1, "vCPU_hours": 6.4, "longest_run": "r²SCAN+D3 relaxation (20 atoms, 196 k-points, spin-polarised, 2 steps): 6.0 min on 16 vCPUs (Intel Xeon)"}, {"method": "r²SCAN+D4", "program": "dft", "values": {"magnetic order": "antiferromagnetic", "spin moment of Co": 2.6}, "volume_above_measured_percent": -0.9, "vCPU_hours": 0.96, "longest_run": "r²SCAN+D4 relaxation (20 atoms, 108 k-points, spin-polarised, 6 steps): 39 s on 16 vCPUs (AMD EPYC)"}, {"method": "r²SCAN+rVV10", "program": "dft", "values": {"magnetic order": "antiferromagnetic", "spin moment of Co": 2.6}, "volume_above_measured_percent": -1.4, "vCPU_hours": 3.1, "longest_run": "r²SCAN+rVV10 relaxation (20 atoms, 108 k-points, spin-polarised, 6 steps): 2.5 min on 16 vCPUs (AMD EPYC)"}], "functionals with a Hubbard U": [{"method": "PBE+U", "program": "dft", "values": {"magnetic order": "antiferromagnetic", "spin moment of Co": 2.61}, "volume_above_measured_percent": 3.2, "vCPU_hours": 2.0, "longest_run": "PBE+U relaxation (10 atoms, 4×4×4 k-mesh, spin-polarised, 15 steps): 2.9 min on 4 vCPUs (AMD EPYC)"}, {"method": "r²SCAN+U", "program": "dft", "values": {"magnetic order": "antiferromagnetic", "spin moment of Co": 2.65}, "volume_above_measured_percent": 0.7, "vCPU_hours": 1.8, "longest_run": "r²SCAN+U relaxation (20 atoms, 200 k-points, spin-polarised, 3 steps): 2.0 min on 16 vCPUs (AMD EPYC)"}], "hybrid functionals": [{"method": "B3LYP", "program": "dft", "qualified_as": {"magnetic order": "undecided"}, "values": {"magnetic order": "ferromagnetic", "spin moment of Co": 2.65}, "volume_above_measured_percent": 3.5, "vCPU_hours": 13, "longest_run": "B3LYP relaxation (20 atoms, 32 k-points, spin-polarised, 6 steps): 22 min on 16 vCPUs (Intel Xeon)"}, {"method": "HSE06", "program": "dft", "qualified_as": {"magnetic order": "undecided"}, "values": {"magnetic order": "ferromagnetic", "spin moment of Co": 2.67}, "volume_above_measured_percent": -0.1, "vCPU_hours": 10, "longest_run": "HSE06 relaxation (20 atoms, 32 k-points, spin-polarised, 5 steps): 11 min on 16 vCPUs (AMD EPYC)"}, {"method": "HSE06+D3", "program": "dft", "qualified_as": {"magnetic order": "its energy against the other sort of order wasn't established"}, "values": {"magnetic order": "antiferromagnetic", "spin moment of Co": 2.65}, "volume_above_measured_percent": -2.9, "vCPU_hours": 7.3, "longest_run": "HSE06+D3 relaxation (20 atoms, 32 k-points, spin-polarised, 6 steps): 6.1 min on 16 vCPUs (AMD EPYC)"}, {"method": "HSEsol", "program": "dft", "qualified_as": {"magnetic order": "undecided"}, "values": {"magnetic order": "ferromagnetic", "spin moment of Co": 2.65}, "volume_above_measured_percent": -3.1, "vCPU_hours": 16, "longest_run": "HSEsol relaxation (20 atoms, 32 k-points, spin-polarised, 6 steps): 32 min on 16 vCPUs (Intel Xeon)"}, {"method": "PBE0", "program": "dft", "qualified_as": {"magnetic order": "undecided"}, "values": {"magnetic order": "ferromagnetic", "spin moment of Co": 2.67}, "volume_above_measured_percent": -0.1, "vCPU_hours": 11, "longest_run": "PBE0 relaxation (20 atoms, 32 k-points, spin-polarised, 5 steps): 20 min on 16 vCPUs (Intel Xeon)"}, {"method": "r²SCAN0", "program": "dft", "qualified_as": {"magnetic order": "undecided"}, "values": {"magnetic order": "ferromagnetic", "spin moment of Co": 2.69}, "volume_above_measured_percent": -1.0, "vCPU_hours": 12, "longest_run": "r²SCAN0 relaxation (20 atoms, 32 k-points, spin-polarised, 6 steps): 16 min on 16 vCPUs (AMD EPYC)"}, {"method": "r²SCANh", "program": "dft", "qualified_as": {"magnetic order": "undecided"}, "values": {"magnetic order": "ferromagnetic", "spin moment of Co": 2.65}, "volume_above_measured_percent": -0.4, "vCPU_hours": 12, "longest_run": "r²SCANh relaxation (20 atoms, 32 k-points, spin-polarised, 5 steps): 11 min on 16 vCPUs (AMD EPYC)"}]}}